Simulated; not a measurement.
{"formula": "NiTe2", "space_group": "P-3m1", "property": "cell", "units": {"volume": "Å³ per atom", "a": "Å", "c": "Å"}, "notes": ["The measured volume is a single paper's, mostly at room temperature, and other papers' can differ from it by 1 or 2%.", "A calculated cell leaves out zero-point and thermal expansion, unless its method names them.", "The starting structure is a measured one from the Crystallography Open Database, with 3 atoms in the primitive cell.", "The ground states with a U are in PBE+U (U = 6.2 eV on Ni).", "Each ground state has the lowest of a few collinear magnetic orders, which needn't be the real crystal's.", "A method without structure_from relaxed the crystal itself. Its time sums all of its runs on this crystal, with any search of magnetic orders. A method with structure_from starts from that ground state, whose runs its time leaves out, and so does one with relaxed_again_from, which then relaxes the crystal by its own method. Runs on elements and free atoms, which many crystals share, are mostly left out too. Machines differ, so like runs' times can differ severalfold. K-points are counted before symmetry."], "measured": [{"quantity": "volume", "value": 22.94, "conditions": "at an unlisted temperature", "source": "Tengner, Zeitschrift für anorganische und allgemeine Chemie 239, 126, 1938; COD 1539163", "remark": "Cells that old were often given in kX units, and so may be 0.2% too short."}, {"quantity": "a", "value": 3.869, "conditions": "at an unlisted temperature", "source": "Tengner, Zeitschrift für anorganische und allgemeine Chemie 239, 126, 1938; COD 1539163"}, {"quantity": "c", "value": 5.308, "conditions": "at an unlisted temperature", "source": "Tengner, Zeitschrift für anorganische und allgemeine Chemie 239, 126, 1938; COD 1539163"}], "calculated": {"the local density approximation": [{"method": "LDA", "program": "our DFT code", "values": {"volume": 21.27, "a": 3.799, "c": 5.106}, "minus_measured": {"volume": -1.67, "a": -0.07, "c": -0.202}, "volume_above_measured_percent": -7.3, "magnetic_order": "none", "vCPU_hours": 0.11, "longest_run": "Our DFT code, LDA single point (6 atoms, 432 k-points, spin-polarised, light settings): 12 s on 4 vCPUs (Intel Xeon)"}], "GGAs": [{"method": "AM05", "program": "VASP 6.6.1", "values": {"volume": 21.81, "a": 3.831, "c": 5.148}, "minus_measured": {"volume": -1.13, "a": -0.038, "c": -0.16}, "volume_above_measured_percent": -4.9, "magnetic_order": "none"}, {"method": "BLYP", "program": "our DFT code", "values": {"volume": 26.88, "a": 3.962, "c": 5.931}, "minus_measured": {"volume": 3.94, "a": 0.093, "c": 0.623}, "volume_above_measured_percent": 17.2, "magnetic_order": "none", "vCPU_hours": 0.12, "longest_run": "Our DFT code, BLYP relaxation (3 atoms, 700 k-points, 8 steps): 10 s on 4 vCPUs (AMD EPYC)"}, {"method": "PBE", "program": "our DFT code", "values": {"volume": 23.32, "a": 3.892, "c": 5.332}, "minus_measured": {"volume": 0.38, "a": 0.023, "c": 0.024}, "volume_above_measured_percent": 1.7, "magnetic_order": "none", "vCPU_hours": 0.11, "longest_run": "Our DFT code, PBE relaxation (3 atoms, 3,757 k-points, 6 steps): 9 s on 16 vCPUs (AMD EPYC)"}, {"method": "PBEsol", "program": "our DFT code", "values": {"volume": 21.8, "a": 3.834, "c": 5.137}, "minus_measured": {"volume": -1.14, "a": -0.035, "c": -0.171}, "volume_above_measured_percent": -5.0, "magnetic_order": "none", "vCPU_hours": 0.11, "longest_run": "Our DFT code, PBEsol single point (6 atoms, 432 k-points, spin-polarised, light settings): 14 s on 4 vCPUs (Intel Xeon)"}, {"method": "revPBE", "program": "our DFT code", "values": {"volume": 24.07, "a": 3.914, "c": 5.444}, "minus_measured": {"volume": 1.13, "a": 0.045, "c": 0.136}, "volume_above_measured_percent": 5.0, "magnetic_order": "none", "vCPU_hours": 0.12, "longest_run": "Our DFT code, revPBE single point (6 atoms, 288 k-points, spin-polarised, light settings): 11 s on 4 vCPUs (Intel Xeon)"}, {"method": "RPBE", "program": "our DFT code", "values": {"volume": 24.46, "a": 3.923, "c": 5.508}, "minus_measured": {"volume": 1.52, "a": 0.054, "c": 0.2}, "volume_above_measured_percent": 6.7, "magnetic_order": "none", "vCPU_hours": 0.12, "longest_run": "Our DFT code, RPBE single point (6 atoms, 288 k-points, spin-polarised, light settings): 10 s on 4 vCPUs (AMD EPYC)"}], "GGAs with dispersion forces": [{"method": "BEEF-vdW", "program": "VASP 6.6.1", "values": {"volume": 24.21, "a": 3.916, "c": 5.468}, "minus_measured": {"volume": 1.27, "a": 0.047, "c": 0.16}, "volume_above_measured_percent": 5.5, "magnetic_order": "none"}, {"method": "optB86b-vdW", "program": "VASP 6.6.1", "values": {"volume": 22.59, "a": 3.866, "c": 5.235}, "minus_measured": {"volume": -0.35, "a": -0.003, "c": -0.073}, "volume_above_measured_percent": -1.5, "magnetic_order": "none"}, {"method": "optB88-vdW", "program": "VASP 6.6.1", "values": {"volume": 23.38, "a": 3.896, "c": 5.336}, "minus_measured": {"volume": 0.44, "a": 0.027, "c": 0.028}, "volume_above_measured_percent": 1.9, "magnetic_order": "none"}, {"method": "PBE+D3", "program": "our DFT code", "caution": "Some of these results are doubtful; see the notes after them.", "values": {"volume": 21.8, "a": 3.846, "c": 5.106}, "minus_measured": {"volume": -1.14, "a": -0.023, "c": -0.202}, "volume_above_measured_percent": -5.0, "magnetic_order": "none", "vCPU_hours": 0.17, "longest_run": "Our DFT code, PBE+D3 relaxation (3 atoms, 3,757 k-points, 6 steps): 20 s on 16 vCPUs (Intel Xeon)", "notes_on_the_results": {"notes": ["D3's coefficients change steeply with this crystal's size, which may have given it a false cell, energy, modulus or magnetic order."]}}, {"method": "rev-vdW-DF2", "program": "VASP 6.6.1", "values": {"volume": 22.66, "a": 3.87, "c": 5.241}, "minus_measured": {"volume": -0.28, "a": 0.001, "c": -0.067}, "volume_above_measured_percent": -1.2, "magnetic_order": "none"}, {"method": "revPBE+D3", "program": "our DFT code", "caution": "Some of these results are doubtful; see the notes after them.", "values": {"volume": 21.18, "a": 3.823, "c": 5.019}, "minus_measured": {"volume": -1.76, "a": -0.046, "c": -0.289}, "volume_above_measured_percent": -7.7, "magnetic_order": "none", "vCPU_hours": 0.1, "longest_run": "Our DFT code, revPBE+D3 relaxation (3 atoms, 3,757 k-points, 5 steps): 18 s on 4 vCPUs (AMD EPYC)", "notes_on_the_results": {"notes": ["D3's coefficients change steeply with this crystal's size, which may have given it a false cell, energy, modulus or magnetic order."]}}, {"method": "rVV10", "program": "VASP 6.6.1", "values": {"volume": 24.17, "a": 3.935, "c": 5.407}, "minus_measured": {"volume": 1.23, "a": 0.066, "c": 0.099}, "volume_above_measured_percent": 5.4, "magnetic_order": "none"}, {"method": "vdW-DF-cx", "program": "VASP 6.6.1", "values": {"volume": 22.07, "a": 3.844, "c": 5.172}, "minus_measured": {"volume": -0.87, "a": -0.025, "c": -0.136}, "volume_above_measured_percent": -3.8, "magnetic_order": "none"}, {"method": "vdW-DF2", "program": "VASP 6.6.1", "values": {"volume": 26.96, "a": 4.019, "c": 5.783}, "minus_measured": {"volume": 4.02, "a": 0.15, "c": 0.475}, "volume_above_measured_percent": 17.5, "magnetic_order": "none"}, {"method": "vdW-DF3-opt2", "program": "VASP 6.6.1", "values": {"volume": 22.52, "a": 3.864, "c": 5.225}, "minus_measured": {"volume": -0.42, "a": -0.005, "c": -0.083}, "volume_above_measured_percent": -1.8, "magnetic_order": "none"}], "meta-GGAs": [{"method": "LAK", "program": "VASP 6.6.1", "values": {"volume": 26.23, "a": 3.912, "c": 5.939}, "minus_measured": {"volume": 3.29, "a": 0.043, "c": 0.631}, "volume_above_measured_percent": 14.4, "magnetic_order": "none"}, {"method": "OFR2", "program": "VASP 6.6.1", "values": {"volume": 22.31, "a": 3.839, "c": 5.242}, "minus_measured": {"volume": -0.63, "a": -0.03, "c": -0.066}, "volume_above_measured_percent": -2.7, "magnetic_order": "none"}, {"method": "revTPSS", "program": "VASP 6.6.1", "values": {"volume": 22.24, "a": 3.826, "c": 5.264}, "minus_measured": {"volume": -0.7, "a": -0.043, "c": -0.044}, "volume_above_measured_percent": -3.0, "magnetic_order": "none"}, {"method": "r²SCAN", "program": "our DFT code", "values": {"volume": 23.39, "a": 3.862, "c": 5.433}, "minus_measured": {"volume": 0.45, "a": -0.007, "c": 0.125}, "volume_above_measured_percent": 2.0, "magnetic_order": "none", "vCPU_hours": 0.47, "longest_run": "Our DFT code, r²SCAN relaxation (3 atoms, 3,468 k-points, spin-polarised, 6 steps): 42 s on 16 vCPUs (Intel Xeon)"}, {"method": "r²SCAN", "program": "VASP 6.6.1", "values": {"volume": 23.36, "a": 3.861, "c": 5.43}, "minus_measured": {"volume": 0.42, "a": -0.008, "c": 0.122}, "volume_above_measured_percent": 1.8, "magnetic_order": "none"}, {"method": "r²SCAN+D3", "program": "our DFT code", "values": {"volume": 22.42, "a": 3.846, "c": 5.251}, "minus_measured": {"volume": -0.52, "a": -0.023, "c": -0.057}, "volume_above_measured_percent": -2.3, "magnetic_order": "none", "vCPU_hours": 0.32, "longest_run": "Our DFT code, r²SCAN+D3 relaxation (3 atoms, 3,757 k-points, spin-polarised, 6 steps): 16 s on 16 vCPUs (AMD EPYC)"}, {"method": "r²SCAN+D4", "program": "our DFT code", "values": {"volume": 22.72, "a": 3.851, "c": 5.305}, "minus_measured": {"volume": -0.22, "a": -0.018, "c": -0.003}, "volume_above_measured_percent": -1.0, "magnetic_order": "none", "vCPU_hours": 0.28, "longest_run": "Our DFT code, r²SCAN+D4 relaxation (3 atoms, 3,757 k-points, spin-polarised, 6 steps): 17 s on 16 vCPUs (AMD EPYC)"}, {"method": "r²SCAN+rVV10", "program": "our DFT code", "values": {"volume": 22.62, "a": 3.85, "c": 5.288}, "minus_measured": {"volume": -0.32, "a": -0.019, "c": -0.02}, "volume_above_measured_percent": -1.4, "magnetic_order": "none", "vCPU_hours": 0.34, "longest_run": "Our DFT code, r²SCAN+rVV10 relaxation (3 atoms, 3,757 k-points, spin-polarised, 6 steps): 1.8 min on 4 vCPUs (Intel Xeon Platinum 8488C)"}], "functionals with a Hubbard U": [{"method": "PBE+U", "program": "our DFT code", "values": {"volume": 27.43}, "minus_measured": {"volume": 4.49}, "volume_above_measured_percent": 19.6, "magnetic_order": "ferromagnetic, undecided", "vCPU_hours": 5.5, "longest_run": "Our DFT code, PBE+U relaxation (12 atoms, 1,152 k-points, spin-polarised, 7 steps): 11 min on 16 vCPUs (Intel Xeon)", "notes_on_the_results": {"notes": ["Its relaxed structure has space group C2/m."]}}], "hybrid functionals": [{"method": "B3LYP", "program": "our DFT code", "values": {"volume": 26.15, "a": 3.908, "c": 5.932}, "minus_measured": {"volume": 3.21, "a": 0.039, "c": 0.624}, "volume_above_measured_percent": 14.0, "magnetic_order": "ferromagnetic", "vCPU_hours": 8.1, "longest_run": "Our DFT code, B3LYP relaxation (3 atoms, 384 k-points, spin-polarised, 5 steps): 8.1 min on 16 vCPUs (AMD EPYC)"}, {"method": "HSE06+D3", "program": "our DFT code", "caution": "Some of these results are doubtful; see the notes after them.", "values": {"volume": 21.09, "a": 3.805, "c": 5.047}, "minus_measured": {"volume": -1.85, "a": -0.064, "c": -0.261}, "volume_above_measured_percent": -8.0, "magnetic_order": "ferromagnetic", "vCPU_hours": 6.6, "longest_run": "Our DFT code, HSE06+D3 relaxation (3 atoms, 384 k-points, spin-polarised, 9 steps): 10 min on 16 vCPUs (AMD EPYC)", "notes_on_the_results": {"notes": ["D3's coefficients change steeply with this crystal's size, which may have given it a false cell, energy, modulus or magnetic order."]}}, {"method": "HSEsol", "program": "our DFT code", "values": {"volume": 21.93, "a": 3.821, "c": 5.203}, "minus_measured": {"volume": -1.01, "a": -0.048, "c": -0.105}, "volume_above_measured_percent": -4.4, "magnetic_order": "ferromagnetic", "vCPU_hours": 5.8, "longest_run": "Our DFT code, HSEsol relaxation (3 atoms, 384 k-points, spin-polarised, 9 steps): 11 min on 16 vCPUs (AMD EPYC)"}, {"method": "PBE0", "program": "our DFT code", "values": {"volume": 23.01, "a": 3.864, "c": 5.338}, "minus_measured": {"volume": 0.07, "a": -0.005, "c": 0.03}, "volume_above_measured_percent": 0.3, "magnetic_order": "ferromagnetic", "vCPU_hours": 5.9, "longest_run": "Our DFT code, PBE0 relaxation (3 atoms, 384 k-points, spin-polarised, 6 steps): 13 min on 16 vCPUs (Intel Xeon)"}, {"method": "r²SCAN0", "program": "our DFT code", "values": {"volume": 23.66, "a": 3.89, "c": 5.418}, "minus_measured": {"volume": 0.72, "a": 0.021, "c": 0.11}, "volume_above_measured_percent": 3.2, "magnetic_order": "ferromagnetic", "vCPU_hours": 4.5, "longest_run": "Our DFT code, r²SCAN0 relaxation (3 atoms, 384 k-points, spin-polarised, 6 steps): 6.3 min on 16 vCPUs (AMD EPYC)"}, {"method": "r²SCANh", "program": "our DFT code", "values": {"volume": 23.17, "a": 3.861, "c": 5.385}, "minus_measured": {"volume": 0.23, "a": -0.008, "c": 0.077}, "volume_above_measured_percent": 1.0, "magnetic_order": "ferromagnetic", "vCPU_hours": 3.1, "longest_run": "Our DFT code, r²SCANh relaxation (3 atoms, 384 k-points, spin-polarised, 6 steps): 4.5 min on 16 vCPUs (AMD EPYC)"}]}, "without_a_value": [{"methods": ["SCAN in VASP"], "why": "Our set-up doesn't run it."}, {"methods": ["MS2 in VASP"], "why": "It gave no result. The electrons settled in another state when the bands were calculated."}]}